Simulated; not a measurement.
{"formula": "TiPd3", "space_group": "P6_3/mmc", "property": "formation and cohesive energy", "units": {"formation energy": "eV per atom", "cohesive energy": "eV per atom"}, "notes": ["A measured enthalpy of formation is usually for about 298 K, and from the elements in their standard states. It includes zero-point motion and the heat that the compound and its elements take up from 0 K, which a calculated formation energy leaves out.", "The starting structure is a calculated one from the Materials Project, with 16 atoms in the primitive cell.", "A method without structure_from relaxed the crystal itself. Its time sums all of its runs on this crystal, with any search of magnetic orders. A method with structure_from starts from that ground state, whose runs its time leaves out, and so does one with relaxed_again_from, which then relaxes the crystal by its own method. Runs on elements and free atoms, which many crystals share, are mostly left out too. Machines differ, so like runs' times can differ severalfold. K-points are counted before symmetry."], "measured": [{"quantity": "enthalpy of formation", "value": -0.674, "conditions": "taken here to be of the form with space group P6_3/mmc", "source": "quoted by Surucu et al., Brazilian Journal of Physics, 2015"}, {"quantity": "cohesive energy", "value": 4.84, "conditions": "as an enthalpy, which we made from the first enthalpy of formation above and the elements' measured enthalpies of atomisation at 298 K", "source": "for the elements, Cox et al., CODATA Key Values for Thermodynamics, 1989; Li, A Compendium of Geochemistry, 2000, Table I-2, mostly from the NBS tables of 1982", "remark": "Vibrations, and the free atoms' spin–orbit coupling, usually put such a value below the cohesive energy that is calculated without them, most of all with light or with heavy elements."}], "calculated": {"learned potentials": [{"method": "MACE-MPA-0 (a learned potential that was trained on PBE), at its own relaxed structure and not DFT's", "program": "UPET 0.3.1; MACE 0.3.16; ASE 3.30", "values": {"formation energy": -0.639}, "minus_measured": {"formation energy": 0.035}, "vCPU_hours": 0.31, "longest_run": "The learned potentials MACE-MPA-0, PET-MAD, PET-OMat and PET-OMATPES, relaxation in each (2 atoms): 41 s on 4 vCPUs (AMD EPYC)", "time_is_shared_with": ["PET-MAD", "PET-OMATPES", "PET-OMat"]}, {"method": "PET-MAD (a learned potential that was trained on r²SCAN), at its own relaxed structure and not DFT's", "program": "UPET 0.3.1; MACE 0.3.16; ASE 3.30", "values": {"formation energy": -0.665}, "minus_measured": {"formation energy": 0.009}, "vCPU_hours": 0.31, "longest_run": "The learned potentials MACE-MPA-0, PET-MAD, PET-OMat and PET-OMATPES, relaxation in each (2 atoms): 41 s on 4 vCPUs (AMD EPYC)", "time_is_shared_with": ["PET-OMATPES", "PET-OMat", "MACE-MPA-0"]}, {"method": "PET-OMat (a learned potential that was trained on PBE), at its own relaxed structure and not DFT's", "program": "UPET 0.3.1; MACE 0.3.16; ASE 3.30", "values": {"formation energy": -0.652}, "minus_measured": {"formation energy": 0.022}, "vCPU_hours": 0.31, "longest_run": "The learned potentials MACE-MPA-0, PET-MAD, PET-OMat and PET-OMATPES, relaxation in each (2 atoms): 41 s on 4 vCPUs (AMD EPYC)", "time_is_shared_with": ["PET-MAD", "PET-OMATPES", "MACE-MPA-0"]}, {"method": "PET-OMATPES (a learned potential that was trained on r²SCAN), at its own relaxed structure and not DFT's", "program": "UPET 0.3.1; MACE 0.3.16; ASE 3.30", "values": {"formation energy": -0.652}, "minus_measured": {"formation energy": 0.022}, "vCPU_hours": 0.31, "longest_run": "The learned potentials MACE-MPA-0, PET-MAD, PET-OMat and PET-OMATPES, relaxation in each (2 atoms): 41 s on 4 vCPUs (AMD EPYC)", "time_is_shared_with": ["PET-MAD", "PET-OMat", "MACE-MPA-0"]}], "the local density approximation": [{"method": "LDA", "program": "our DFT code", "notes": ["Its PAW files were made for PBE, and in tests two programs' LDA formation energies typically differed by 0.01 eV per atom, and by 0.02 in oxides."], "values": {"formation energy": -0.702}, "minus_measured": {"formation energy": -0.028}, "vCPU_hours": 0.16, "longest_run": "Our DFT code, LDA single point (16 atoms, 486 k-points): 15 s on 4 vCPUs (AMD EPYC)"}], "GGAs": [{"method": "AM05", "program": "VASP 6.6.1", "values": {"formation energy": -0.683}, "minus_measured": {"formation energy": -0.009}}, {"method": "BLYP", "program": "our DFT code", "notes": ["Its formation energy is from hcp Ti (space group P6_3/mmc) and fcc Pd (space group Fm-3m, ferromagnetic in BLYP, unlike the real metal)."], "values": {"formation energy": -0.624}, "minus_measured": {"formation energy": 0.05}, "vCPU_hours": 0.27, "longest_run": "Our DFT code, BLYP single point with band energies (16 atoms, 245 k-points, bands at 90 k-points): 34 s on 16 vCPUs (Intel Xeon)"}, {"method": "PBE", "program": "VASP 6.6.1", "notes": ["Its formation energy is from hcp Ti (space group P6_3/mmc) and fcc Pd (space group Fm-3m, ferromagnetic in PBE, unlike the real metal)."], "values": {"formation energy": -0.652}, "minus_measured": {"formation energy": 0.022}}, {"method": "PBE", "program": "our DFT code", "values": {"formation energy": -0.65}, "minus_measured": {"formation energy": 0.024}, "vCPU_hours": 0.15, "longest_run": "Our DFT code, PBE single point (16 atoms, 486 k-points): 17 s on 4 vCPUs (AMD EPYC)"}, {"method": "PBEsol", "program": "our DFT code", "values": {"formation energy": -0.684}, "minus_measured": {"formation energy": -0.01}, "vCPU_hours": 0.24, "longest_run": "Our DFT code, PBEsol single point (16 atoms, 486 k-points): 27 s on 4 vCPUs (AMD EPYC)"}, {"method": "PBEsol", "program": "VASP 6.6.1", "values": {"formation energy": -0.688}, "minus_measured": {"formation energy": -0.014}, "notes_on_the_results": {"notes": ["Its formation energy is from ω-Ti (space group P6/mmm; PBEsol puts this form 14 meV per atom lower than hcp Ti) and fcc Pd (space group Fm-3m, ferromagnetic in PBEsol, unlike the real metal)."]}}, {"method": "revPBE", "program": "our DFT code", "values": {"formation energy": -0.635}, "minus_measured": {"formation energy": 0.039}, "vCPU_hours": 0.29, "longest_run": "Our DFT code, revPBE single point with band energies (16 atoms, 245 k-points, bands at 95 k-points): 35 s on 16 vCPUs (Intel Xeon)", "notes_on_the_results": {"notes": ["Its formation energy is from hcp Ti (space group P6_3/mmc) and fcc Pd (space group Fm-3m, ferromagnetic in revPBE, unlike the real metal)."]}}, {"method": "RPBE", "program": "our DFT code", "notes": ["Its formation energy is from hcp Ti (space group P6_3/mmc) and fcc Pd (space group Fm-3m, ferromagnetic in RPBE, unlike the real metal)."], "values": {"formation energy": -0.629}, "minus_measured": {"formation energy": 0.045}, "vCPU_hours": 0.15, "longest_run": "Our DFT code, RPBE single point (16 atoms, 486 k-points): 16 s on 4 vCPUs (AMD EPYC)"}], "GGAs with dispersion forces": [{"method": "BEEF-vdW", "program": "VASP 6.6.1", "notes": ["Its formation energy is from hcp Ti (space group P6_3/mmc) and fcc Pd (space group Fm-3m, ferromagnetic in BEEF-vdW, unlike the real metal)."], "values": {"formation energy": -0.6}, "minus_measured": {"formation energy": 0.074}}, {"method": "optB86b-vdW", "program": "VASP 6.6.1", "values": {"formation energy": -0.668}, "minus_measured": {"formation energy": 0.006}, "notes_on_the_results": {"notes": ["Its formation energy is from ω-Ti (space group P6/mmm; optB86b-vdW puts this form 11 meV per atom lower than hcp Ti) and fcc Pd (space group Fm-3m, ferromagnetic in optB86b-vdW, unlike the real metal)."]}}, {"method": "optB88-vdW", "program": "VASP 6.6.1", "values": {"formation energy": -0.659}, "minus_measured": {"formation energy": 0.015}, "notes_on_the_results": {"notes": ["Its formation energy is from hcp Ti (space group P6_3/mmc) and fcc Pd (space group Fm-3m, ferromagnetic in optB88-vdW, unlike the real metal)."]}}, {"method": "PBE+D3", "program": "our DFT code", "values": {"formation energy": -0.674}, "minus_measured": {"formation energy": 0.0}, "vCPU_hours": 0.21, "longest_run": "Our DFT code, PBE+D3 single point (16 atoms, 486 k-points): 26 s on 4 vCPUs (AMD EPYC)"}, {"method": "rev-vdW-DF2", "program": "VASP 6.6.1", "values": {"formation energy": -0.667}, "minus_measured": {"formation energy": 0.007}, "notes_on_the_results": {"notes": ["Its formation energy is from ω-Ti (space group P6/mmm; rev-vdW-DF2 puts this form 11 meV per atom lower than hcp Ti) and fcc Pd (space group Fm-3m, ferromagnetic in rev-vdW-DF2, unlike the real metal)."]}}, {"method": "revPBE+D3", "program": "our DFT code", "values": {"formation energy": -0.685}, "minus_measured": {"formation energy": -0.011}, "vCPU_hours": 0.25, "longest_run": "Our DFT code, revPBE+D3 relaxation (16 atoms, 245 k-points, 6 steps): 29 s on 16 vCPUs (Intel Xeon)"}, {"method": "rVV10", "program": "VASP 6.6.1", "values": {"formation energy": -0.62}, "minus_measured": {"formation energy": 0.054}, "notes_on_the_results": {"notes": ["Its formation energy is from hcp Ti (space group P6_3/mmc) and fcc Pd (space group Fm-3m, ferromagnetic in rVV10, unlike the real metal)."]}}, {"method": "vdW-DF-cx", "program": "VASP 6.6.1", "values": {"formation energy": -0.68}, "minus_measured": {"formation energy": -0.006}}, {"method": "vdW-DF2", "program": "VASP 6.6.1", "values": {"formation energy": -0.57}, "minus_measured": {"formation energy": 0.104}, "notes_on_the_results": {"notes": ["Its formation energy is from hcp Ti (space group P6_3/mmc) and fcc Pd (space group Fm-3m, ferromagnetic in vdW-DF2, unlike the real metal)."]}}, {"method": "vdW-DF3-opt2", "program": "VASP 6.6.1", "values": {"formation energy": -0.67}, "minus_measured": {"formation energy": 0.004}, "notes_on_the_results": {"notes": ["Its formation energy is from ω-Ti (space group P6/mmm; vdW-DF3-opt2 puts this form 12 meV per atom lower than hcp Ti) and fcc Pd (space group Fm-3m, ferromagnetic in vdW-DF3-opt2, unlike the real metal)."]}}, {"method": "BEEF-vdW, with its ensemble's spread", "program": "VASP 6.6.1", "relaxed_again_from": "r²SCAN", "uncertainty_of_the_calculation": {"formation energy": 0.1}, "values": {"formation energy": -0.6}, "minus_measured": {"formation energy": 0.074}}], "meta-GGAs": [{"method": "LAK", "program": "VASP 6.6.1", "values": {"formation energy": -0.505}, "minus_measured": {"formation energy": 0.169}, "notes_on_the_results": {"notes": ["Its formation energy is from ω-Ti (space group P6/mmm, ferrimagnetic in LAK, unlike the real metal; LAK puts this form 16 meV per atom lower than hcp Ti) and fcc Pd (space group Fm-3m, ferromagnetic in LAK, unlike the real metal)."]}}, {"method": "MS2", "program": "VASP 6.6.1", "values": {"formation energy": -0.683}, "minus_measured": {"formation energy": -0.009}, "notes_on_the_results": {"notes": ["Its formation energy is from hcp Ti (space group P6_3/mmc) and fcc Pd (space group Fm-3m, ferromagnetic in MS2, unlike the real metal)."]}}, {"method": "OFR2", "program": "VASP 6.6.1", "notes": ["In our tests this functional took one or more elements, which it isn't run on, to energies that seem too low by over 0.1 eV per atom. A compound could do the same."], "values": {"formation energy": -0.674}, "minus_measured": {"formation energy": 0.0}, "notes_on_the_results": {"notes": ["Its formation energy is from hcp Ti (space group P6_3/mmc) and fcc Pd (space group Fm-3m, ferromagnetic in OFR2, unlike the real metal)."]}}, {"method": "revTPSS", "program": "VASP 6.6.1", "notes": ["In our tests this functional took one or more elements, which it isn't run on, to energies that seem too low by over 0.1 eV per atom. A compound could do the same."], "values": {"formation energy": -0.675}, "minus_measured": {"formation energy": -0.001}, "notes_on_the_results": {"notes": ["Its formation energy is from ω-Ti (space group P6/mmm; revTPSS puts this form 11 meV per atom lower than hcp Ti) and fcc Pd (space group Fm-3m, ferromagnetic in revTPSS, unlike the real metal)."]}}, {"method": "r²SCAN", "program": "our DFT code", "values": {"formation energy": -0.658, "cohesive energy": 4.9}, "minus_measured": {"formation energy": 0.016, "cohesive energy": 0.06}, "vCPU_hours": 0.23, "longest_run": "Our DFT code, r²SCAN single point (16 atoms, 486 k-points): 30 s on 4 vCPUs (AMD EPYC)", "notes_on_the_results": {"notes": ["Its formation energy is from ω-Ti (space group P6/mmm, lower in r²SCAN than its usual form) and fcc Pd (space group Fm-3m, ferromagnetic in r²SCAN, unlike the real metal; the moments lower it by about 10 meV per atom)."]}}, {"method": "r²SCAN", "program": "VASP 6.6.1", "values": {"formation energy": -0.66, "cohesive energy": 4.9}, "minus_measured": {"formation energy": 0.014, "cohesive energy": 0.06}, "notes_on_the_results": {"notes": ["Its formation energy is from ω-Ti (space group P6/mmm, lower in r²SCAN than its usual form) and fcc Pd (space group Fm-3m, ferromagnetic in r²SCAN, unlike the real metal; the moments lower it by about 10 meV per atom)."]}}, {"method": "r²SCAN", "program": "ABINIT 10.8.3", "values": {"formation energy": -0.645}, "minus_measured": {"formation energy": 0.029}, "notes_on_the_results": {"notes": ["Its formation energy is from ω-Ti (space group P6/mmm, lower in r²SCAN than its usual form) and fcc Pd (space group Fm-3m, ferromagnetic in r²SCAN, unlike the real metal; the moments lower it by about 10 meV per atom)."]}}, {"method": "r²SCAN+D3", "program": "our DFT code", "values": {"formation energy": -0.672}, "minus_measured": {"formation energy": 0.002}, "vCPU_hours": 0.21, "longest_run": "Our DFT code, r²SCAN+D3 single point (16 atoms, 486 k-points): 20 s on 4 vCPUs (AMD EPYC)", "notes_on_the_results": {"notes": ["Its formation energy is from ω-Ti (space group P6/mmm; r²SCAN+D3 puts this form 22 meV per atom lower than hcp Ti) and fcc Pd (space group Fm-3m, ferromagnetic in r²SCAN+D3, unlike the real metal; the moments lower it by about 10 meV per atom)."]}}, {"method": "r²SCAN+D4", "program": "our DFT code", "values": {"formation energy": -0.658}, "minus_measured": {"formation energy": 0.016}, "vCPU_hours": 0.29, "longest_run": "Our DFT code, r²SCAN+D4 single point (16 atoms, 486 k-points): 37 s on 4 vCPUs (AMD EPYC)", "notes_on_the_results": {"notes": ["Its formation energy is from ω-Ti (space group P6/mmm; r²SCAN+D4 puts this form 18 meV per atom lower than hcp Ti) and fcc Pd (space group Fm-3m, ferromagnetic in r²SCAN+D4, unlike the real metal; the moments lower it by about 10 meV per atom)."]}}, {"method": "r²SCAN+rVV10", "program": "our DFT code", "values": {"formation energy": -0.665, "cohesive energy": 5.23}, "minus_measured": {"formation energy": 0.009, "cohesive energy": 0.39}, "vCPU_hours": 0.58, "longest_run": "Our DFT code, r²SCAN+rVV10 single point (16 atoms, 486 k-points): 35 s on 16 vCPUs (Intel Xeon)", "notes_on_the_results": {"notes": ["Its formation energy is from ω-Ti (space group P6/mmm, lower in r²SCAN+rVV10 than its usual form) and fcc Pd (space group Fm-3m, ferromagnetic in r²SCAN+rVV10, unlike the real metal; the moments lower it by about 10 meV per atom)."]}}, {"method": "r²SCAN-L", "program": "VASP 6.6.1", "notes": ["In our tests this functional took one or more elements, which it isn't run on, to energies that seem too low by over 0.1 eV per atom. A compound could do the same."], "values": {"formation energy": -0.605}, "minus_measured": {"formation energy": 0.069}, "notes_on_the_results": {"notes": ["Its formation energy is from hcp Ti (space group P6_3/mmc) and fcc Pd (space group Fm-3m, ferromagnetic in r²SCAN-L, unlike the real metal)."]}}, {"method": "SCAN", "program": "VASP 6.6.1", "values": {"formation energy": -0.702}, "minus_measured": {"formation energy": -0.028}, "notes_on_the_results": {"notes": ["Its formation energy is from ω-Ti (space group P6/mmm, ferrimagnetic in SCAN, unlike the real metal; SCAN puts this form 27 meV per atom lower than hcp Ti) and fcc Pd (space group Fm-3m, ferromagnetic in SCAN, unlike the real metal)."]}}], "hybrid functionals": [{"method": "B3LYP", "program": "our DFT code", "values": {}, "minus_measured": {}, "vCPU_hours": 9.1, "longest_run": "Our DFT code, B3LYP relaxation (16 atoms, 75 k-points, 5 steps): 8.8 min on 16 vCPUs (AMD EPYC)", "notes_on_the_results": {"notes": ["Its formation energy is from hcp Ti (space group P6_3/mmc) and fcc Pd (space group Fm-3m, ferromagnetic in the lowest state that our search found in B3LYP, unlike the real metal)."]}}, {"method": "HSE06", "program": "our DFT code", "values": {"formation energy": -0.73}, "minus_measured": {"formation energy": -0.056}, "vCPU_hours": 3.7, "longest_run": "Our DFT code, HSE06 relaxation (16 atoms, 75 k-points, 4 steps): 3.6 min on 16 vCPUs (AMD EPYC)", "notes_on_the_results": {"notes": ["Its formation energy is from ω-Ti (space group P6/mmm, ferrimagnetic in the lowest state that our search found in HSE06, unlike the real metal; HSE06 puts this form 38 meV per atom lower than hcp Ti) and fcc Pd (space group Fm-3m, ferromagnetic in the lowest state that our search found in HSE06, unlike the real metal; the moments lower it by about 50 meV per atom)."]}}, {"method": "HSE06", "program": "VASP 6.6.1", "values": {"formation energy": -0.727}, "minus_measured": {"formation energy": -0.053}, "notes_on_the_results": {"notes": ["Its formation energy is from ω-Ti (space group P6/mmm, antiferromagnetic in the lowest state that our search found in HSE06, unlike the real metal; HSE06 puts this form 54 meV per atom lower than hcp Ti) and fcc Pd (space group Fm-3m, ferromagnetic in the lowest state that our search found in HSE06, unlike the real metal; the moments lower it by about 50 meV per atom)."]}}, {"method": "HSE06+D3", "program": "our DFT code", "values": {"formation energy": -0.775}, "minus_measured": {"formation energy": -0.101}, "vCPU_hours": 3.8, "longest_run": "Our DFT code, HSE06+D3 relaxation (16 atoms, 75 k-points, 5 steps): 4.2 min on 16 vCPUs (AMD EPYC)", "notes_on_the_results": {"notes": ["Its formation energy is from ω-Ti (space group P6/mmm, ferrimagnetic in the lowest state that our search found in HSE06+D3, unlike the real metal; HSE06+D3 puts this form 37 meV per atom lower than hcp Ti) and fcc Pd (space group Fm-3m, ferromagnetic in the lowest state that our search found in HSE06+D3, unlike the real metal; the moments lower it by about 50 meV per atom)."]}}, {"method": "HSEsol", "program": "our DFT code", "values": {"formation energy": -0.765}, "minus_measured": {"formation energy": -0.091}, "vCPU_hours": 5.7, "longest_run": "Our DFT code, HSEsol relaxation (16 atoms, 75 k-points, 5 steps): 8.2 min on 16 vCPUs (Intel Xeon)", "notes_on_the_results": {"notes": ["Its formation energy is from ω-Ti (space group P6/mmm, ferrimagnetic in the lowest state that our search found in HSEsol, unlike the real metal; HSEsol puts this form 27 meV per atom lower than hcp Ti) and fcc Pd (space group Fm-3m, ferromagnetic in the lowest state that our search found in HSEsol, unlike the real metal)."]}}, {"method": "PBE0", "program": "our DFT code", "values": {}, "minus_measured": {}, "vCPU_hours": 11, "longest_run": "Our DFT code, PBE0 single point (16 atoms, 75 k-points, spin-polarised): 12 min on 32 vCPUs (AMD EPYC)", "notes_on_the_results": {"notes": ["Its formation energy is from ω-Ti (space group P6/mmm; PBE0 puts this form 12 meV per atom lower than hcp Ti) and fcc Pd (space group Fm-3m, ferromagnetic in the lowest state that our search found in PBE0, unlike the real metal)."]}}, {"method": "r²SCAN0", "program": "our DFT code", "values": {}, "minus_measured": {}, "vCPU_hours": 8.9, "longest_run": "Our DFT code, r²SCAN0 single point (16 atoms, 75 k-points, spin-polarised): 9.4 min on 32 vCPUs (AMD EPYC)", "notes_on_the_results": {"notes": ["Its formation energy is from ω-Ti (space group P6/mmm; r²SCAN0 puts this form 25 meV per atom lower than hcp Ti) and fcc Pd (space group Fm-3m, ferromagnetic in the lowest state that our search found in r²SCAN0, unlike the real metal)."]}}, {"method": "r²SCANh", "program": "our DFT code", "values": {}, "minus_measured": {}, "vCPU_hours": 6.1, "longest_run": "Our DFT code, r²SCANh relaxation (16 atoms, 75 k-points, 6 steps): 8.2 min on 16 vCPUs (Intel Xeon)", "notes_on_the_results": {"notes": ["Its formation energy is from hcp Ti (space group P6_3/mmc) and fcc Pd (space group Fm-3m, ferromagnetic in the lowest state that our search found in r²SCANh, unlike the real metal)."]}}], "the RPA": [{"method": "RPA", "program": "VASP 6.6.1", "structure_from": "r²SCAN", "qualified_as": {"formation energy": "from hcp Ti"}, "uncertainty_of_the_calculation": {"formation energy": 0.03, "cohesive energy": 0.18}, "notes": ["The RPA's orbitals, r²SCAN's and not PBEsol's, were chosen here partly because they matched measured energies and volumes slightly better, in tests that may have included this crystal."], "values": {"formation energy": -0.69, "cohesive energy": 4.52}, "minus_measured": {"formation energy": -0.02, "cohesive energy": -0.32}}]}, "without_a_value": [{"methods": ["AFQMC on cohesion, on r²SCAN in our DFT code"], "why": "Our set-up doesn't run it: This set-up of AFQMC has no energy for a free atom of Pd."}, {"methods": ["diffusion Monte Carlo on cohesion, on r²SCAN in our DFT code"], "why": "Our set-up doesn't run it: As it's set up here, diffusion Monte Carlo takes only an insulator without moments, and this crystal isn't one."}]}